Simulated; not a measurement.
{"formula": "ErVO4", "space_group": "I4_1/amd", "property": "thermal expansion", "units": {"linear thermal expansion": "10⁻⁶/K"}, "notes": ["The starting structure is a measured one from the Crystallography Open Database, with 12 atoms in the primitive cell.", "Our PAW files hold the 4f electrons of Er in the core, as those of a trivalent ion, so its 4f moments and levels are left out unless a method treats that shell by name.", "A method without structure_from relaxed the crystal itself. Its time sums all of its runs on this crystal, with any search of magnetic orders. A method with structure_from starts from that ground state, whose runs its time leaves out, and so does one with relaxed_again_from, which then relaxes the crystal by its own method. Runs on elements and free atoms, which many crystals share, are mostly left out too. Machines differ, so like runs' times can differ severalfold. K-points are counted before symmetry."], "measured": [{"quantity": "linear thermal expansion", "value": 4.67, "conditions": "give or take 0.67, from 300 to 395 K, by x-ray diffraction, on a single crystal", "source": "Ruiz-Fuertes et al., Inorganic Chemistry, 2018"}], "calculated": {"GGAs": [{"method": "PBEsol, quasi-harmonic to first order, at 300 K, on the crystal relaxed again in that", "program": "The DFT code; the learned potential PET-OMat; the learned potential PET-MAD", "relaxed_again_from": "r²SCAN", "calculation": "quasi-harmonic phonons", "qualified_as": {"linear thermal expansion": "a mean over directions"}, "notes": ["This first-order formula was chosen here over the full quasi-harmonic one because it matched measured expansions better, and this crystal may have been among those compared."], "caution": "Some of these results are doubtful; see the notes after them.", "values": {"linear thermal expansion": 3.54}, "minus_measured": {"linear thermal expansion": -1.13}, "vCPU_hours": 3.0, "longest_run": "PBEsol single point (24 atoms, 60 k-points): 47 s on 4 vCPUs (Intel Xeon)", "notes_on_the_results": {"notes": ["In DFT the crystal is stable at the wavevectors that were calculated, at the volume that it has at rest. But in the learned potential PET-OMat, which relaxes the structure in place of DFT, the crystal has an imaginary mode of 37i cm⁻¹ at rest or under a slight strain."]}}], "meta-GGAs": [{"method": "r²SCAN, quasi-harmonic to first order, at 300 K", "program": "The DFT code; the learned potential PET-OMat; the learned potential PET-MAD", "structure_from": "r²SCAN", "calculation": "quasi-harmonic phonons", "qualified_as": {"linear thermal expansion": "a mean over directions"}, "notes": ["This first-order formula was chosen here over the full quasi-harmonic one because it matched measured expansions better, and this crystal may have been among those compared."], "caution": "Some of these results are doubtful; see the notes after them.", "values": {"linear thermal expansion": 3.6}, "minus_measured": {"linear thermal expansion": -1.07}, "vCPU_hours": 5.3, "longest_run": "r²SCAN single point (48 atoms, 24 k-points): 60 s on 16 vCPUs (Intel Xeon)", "notes_on_the_results": {"notes": ["In DFT the crystal is stable at the wavevectors that were calculated, at the volume that it has at rest. But in the learned potential PET-OMat, which relaxes the structure in place of DFT, the crystal has an imaginary mode of 37i cm⁻¹ at rest or under a slight strain."]}}]}, "without_a_value": [{"methods": ["quasi-harmonic phonons in a learned potential (potential: PET-MAD), on r²SCAN"]}, {"methods": ["quasi-harmonic phonons in a learned potential (potential: PET-OMAD), on r²SCAN"]}, {"methods": ["quasi-harmonic phonons in a learned potential (potential: PET-OMat), on r²SCAN"], "why": "It ran, and gave no value of this that we count. Its report says: Thermal expansion, quasi-harmonic to first order, in the learned potential PET-OMat, which learned PBE: not settled, since on a structure that the potential relaxed and DFT didn't, the crystal's phonons, averaged over its pulls and pushes, have an imaginary mode of 36i cm⁻¹ at q = (0.39, 0.03, 0), which has 57% of its kinetic energy on Er. It may be unstable, or turn so under a slight strain, but a potential can also invent such a mode."}]}